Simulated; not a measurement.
{"formula": "Ba2GdInSe5", "space_group": "Cmc2_1", "property": "cell", "units": {"volume": "Å³ per atom", "a": "Å", "b": "Å", "c": "Å"}, "notes": ["The measured volume is a single paper's, mostly at room temperature, and other papers' can differ from it by 1 or 2%.", "A calculated cell leaves out zero-point and thermal expansion, unless its method names them.", "The starting structure is a measured one from the Crystallography Open Database, with 18 atoms in the primitive cell.", "Each ground state has the lowest of a few collinear magnetic orders, which needn't be the real crystal's.", "A method without structure_from relaxed the crystal itself. Its time sums all of its runs on this crystal, with any search of magnetic orders. A method with structure_from starts from that ground state, whose runs its time leaves out, and so does one with relaxed_again_from, which then relaxes the crystal by its own method. Runs on elements and free atoms, which many crystals share, are mostly left out too. Machines differ, so like runs' times can differ severalfold. K-points are counted before symmetry."], "measured": [{"quantity": "volume", "value": 29.57, "conditions": "at 153 K", "source": "Yin et al., Inorganic Chemistry, 2012; COD 4329521"}, {"quantity": "a", "value": 4.269, "conditions": "at 153 K", "source": "Yin et al., Inorganic Chemistry, 2012; COD 4329521"}, {"quantity": "b", "value": 18.79, "conditions": "at 153 K", "source": "Yin et al., Inorganic Chemistry, 2012; COD 4329521"}, {"quantity": "c", "value": 13.269, "conditions": "at 153 K", "source": "Yin et al., Inorganic Chemistry, 2012; COD 4329521"}], "calculated": {"the local density approximation": [{"method": "LDA", "program": "our DFT code", "values": {"volume": 27.99, "a": 4.22, "b": 18.377, "c": 12.991}, "minus_measured": {"volume": -1.58, "a": -0.049, "b": -0.413, "c": -0.278}, "volume_above_measured_percent": -5.3, "magnetic_order": "antiferromagnetic", "vCPU_hours": 2.2, "longest_run": "Our DFT code, LDA single point with band energies (36 atoms, 40 k-points, bands at 78 k-points, spin-polarised): 3.0 min on 16 vCPUs (AMD EPYC)"}], "GGAs": [{"method": "AM05", "program": "VASP 6.6.1", "values": {"volume": 29.66, "a": 4.272, "b": 18.867, "c": 13.249}, "minus_measured": {"volume": 0.09, "a": 0.003, "b": 0.077, "c": -0.02}, "volume_above_measured_percent": 0.3, "magnetic_order": "antiferromagnetic, undecided"}, {"method": "BLYP", "program": "our DFT code", "values": {"volume": 33.28, "a": 4.4, "b": 19.732, "c": 13.801}, "minus_measured": {"volume": 3.71, "a": 0.131, "b": 0.942, "c": 0.532}, "volume_above_measured_percent": 12.6, "magnetic_order": "antiferromagnetic", "vCPU_hours": 2.1, "longest_run": "Our DFT code, BLYP single point with band energies (36 atoms, 40 k-points, bands at 34 k-points, spin-polarised): 2.5 min on 16 vCPUs (AMD EPYC)"}, {"method": "PBE", "program": "VASP 6.6.1", "values": {"volume": 31.02, "a": 4.323, "b": 19.191, "c": 13.457}, "minus_measured": {"volume": 1.45, "a": 0.054, "b": 0.401, "c": 0.188}, "volume_above_measured_percent": 4.9, "magnetic_order": "antiferromagnetic, undecided"}, {"method": "PBE", "program": "our DFT code", "values": {"volume": 30.97, "a": 4.321, "b": 19.174, "c": 13.458}, "minus_measured": {"volume": 1.4, "a": 0.052, "b": 0.384, "c": 0.189}, "volume_above_measured_percent": 4.8, "magnetic_order": "antiferromagnetic", "vCPU_hours": 1.9, "longest_run": "Our DFT code, PBE single point with band energies (36 atoms, 40 k-points, bands at 64 k-points, spin-polarised): 3.2 min on 16 vCPUs (AMD EPYC)"}, {"method": "PBEsol", "program": "our DFT code", "values": {"volume": 29.03, "a": 4.26, "b": 18.653, "c": 13.15}, "minus_measured": {"volume": -0.54, "a": -0.009, "b": -0.137, "c": -0.119}, "volume_above_measured_percent": -1.8, "magnetic_order": "antiferromagnetic", "vCPU_hours": 3.1, "longest_run": "Our DFT code, PBEsol single point with band energies (36 atoms, 40 k-points, bands at 55 k-points, spin-polarised): 5.3 min on 16 vCPUs (Intel Xeon)"}, {"method": "PBEsol", "program": "VASP 6.6.1", "values": {"volume": 29.06, "a": 4.262, "b": 18.657, "c": 13.157}, "minus_measured": {"volume": -0.51, "a": -0.007, "b": -0.133, "c": -0.112}, "volume_above_measured_percent": -1.7, "magnetic_order": "antiferromagnetic, undecided"}, {"method": "revPBE", "program": "our DFT code", "values": {"volume": 32.2, "a": 4.359, "b": 19.511, "c": 13.629}, "minus_measured": {"volume": 2.63, "a": 0.09, "b": 0.721, "c": 0.36}, "volume_above_measured_percent": 8.9, "magnetic_order": "antiferromagnetic", "vCPU_hours": 2.3, "longest_run": "Our DFT code, revPBE single point with band energies (36 atoms, 40 k-points, bands at 34 k-points, spin-polarised): 2.4 min on 16 vCPUs (Intel Xeon)"}, {"method": "RPBE", "program": "our DFT code", "values": {"volume": 32.67, "a": 4.373, "b": 19.628, "c": 13.7}, "minus_measured": {"volume": 3.1, "a": 0.104, "b": 0.838, "c": 0.431}, "volume_above_measured_percent": 10.5, "magnetic_order": "antiferromagnetic", "vCPU_hours": 2.2, "longest_run": "Our DFT code, RPBE single point with band energies (36 atoms, 40 k-points, bands at 34 k-points, spin-polarised): 3.3 min on 16 vCPUs (Intel Xeon)"}], "GGAs with dispersion forces": [{"method": "BEEF-vdW", "program": "VASP 6.6.1", "values": {"volume": 31.7, "a": 4.356, "b": 19.293, "c": 13.581}, "minus_measured": {"volume": 2.13, "a": 0.087, "b": 0.503, "c": 0.312}, "volume_above_measured_percent": 7.2, "magnetic_order": "antiferromagnetic, undecided"}, {"method": "optB86b-vdW", "program": "VASP 6.6.1", "values": {"volume": 29.77, "a": 4.294, "b": 18.805, "c": 13.269}, "minus_measured": {"volume": 0.2, "a": 0.025, "b": 0.015, "c": 0.0}, "volume_above_measured_percent": 0.7, "magnetic_order": "antiferromagnetic, undecided"}, {"method": "optB88-vdW", "program": "VASP 6.6.1", "values": {"volume": 30.32, "a": 4.313, "b": 18.947, "c": 13.355}, "minus_measured": {"volume": 0.75, "a": 0.044, "b": 0.157, "c": 0.086}, "volume_above_measured_percent": 2.5, "magnetic_order": "antiferromagnetic, undecided"}, {"method": "PBE+D3", "program": "our DFT code", "values": {"volume": 29.38, "a": 4.276, "b": 18.707, "c": 13.221}, "minus_measured": {"volume": -0.19, "a": 0.007, "b": -0.083, "c": -0.048}, "volume_above_measured_percent": -0.6, "magnetic_order": "antiferromagnetic", "vCPU_hours": 2.6, "longest_run": "Our DFT code, PBE+D3 single point with band energies (36 atoms, 40 k-points, bands at 55 k-points, spin-polarised): 4.2 min on 16 vCPUs (Intel Xeon)"}, {"method": "rev-vdW-DF2", "program": "VASP 6.6.1", "values": {"volume": 29.86, "a": 4.298, "b": 18.835, "c": 13.28}, "minus_measured": {"volume": 0.29, "a": 0.029, "b": 0.045, "c": 0.011}, "volume_above_measured_percent": 1.0, "magnetic_order": "antiferromagnetic, undecided"}, {"method": "revPBE+D3", "program": "our DFT code", "values": {"volume": 29.05, "a": 4.264, "b": 18.59, "c": 13.195}, "minus_measured": {"volume": -0.52, "a": -0.005, "b": -0.2, "c": -0.074}, "volume_above_measured_percent": -1.7, "magnetic_order": "antiferromagnetic", "vCPU_hours": 2.2, "longest_run": "Our DFT code, revPBE+D3 single point with band energies (36 atoms, 40 k-points, bands at 55 k-points, spin-polarised): 3.0 min on 16 vCPUs (AMD EPYC)"}, {"method": "rVV10", "program": "VASP 6.6.1", "values": {"volume": 30.91, "a": 4.343, "b": 19.065, "c": 13.437}, "minus_measured": {"volume": 1.34, "a": 0.074, "b": 0.275, "c": 0.168}, "volume_above_measured_percent": 4.5, "magnetic_order": "antiferromagnetic, undecided"}, {"method": "vdW-DF-cx", "program": "VASP 6.6.1", "values": {"volume": 29.22, "a": 4.277, "b": 18.652, "c": 13.187}, "minus_measured": {"volume": -0.35, "a": 0.008, "b": -0.138, "c": -0.082}, "volume_above_measured_percent": -1.2, "magnetic_order": "antiferromagnetic, undecided"}, {"method": "vdW-DF2", "program": "VASP 6.6.1", "values": {"volume": 33.29, "a": 4.427, "b": 19.655, "c": 13.777}, "minus_measured": {"volume": 3.72, "a": 0.158, "b": 0.865, "c": 0.508}, "volume_above_measured_percent": 12.6, "magnetic_order": "antiferromagnetic, undecided"}, {"method": "vdW-DF3-opt2", "program": "VASP 6.6.1", "values": {"volume": 29.61, "a": 4.29, "b": 18.762, "c": 13.241}, "minus_measured": {"volume": 0.04, "a": 0.021, "b": -0.028, "c": -0.028}, "volume_above_measured_percent": 0.1, "magnetic_order": "antiferromagnetic, undecided"}], "meta-GGAs": [{"method": "LAK", "program": "VASP 6.6.1", "values": {"volume": 31.95, "a": 4.358, "b": 19.361, "c": 13.63}, "minus_measured": {"volume": 2.38, "a": 0.089, "b": 0.571, "c": 0.361}, "volume_above_measured_percent": 8.0, "magnetic_order": "ferromagnetic, undecided"}, {"method": "r²SCAN", "program": "our DFT code", "values": {"volume": 30.62, "a": 4.306, "b": 19.066, "c": 13.428}, "minus_measured": {"volume": 1.05, "a": 0.037, "b": 0.276, "c": 0.159}, "volume_above_measured_percent": 3.6, "magnetic_order": "antiferromagnetic", "vCPU_hours": 3.0, "longest_run": "Our DFT code, r²SCAN single point with band energies (36 atoms, 40 k-points, bands at 64 k-points, spin-polarised): 3.9 min on 16 vCPUs (AMD EPYC)"}, {"method": "r²SCAN", "program": "VASP 6.6.1", "values": {"volume": 30.65, "a": 4.308, "b": 19.059, "c": 13.442}, "minus_measured": {"volume": 1.08, "a": 0.039, "b": 0.269, "c": 0.173}, "volume_above_measured_percent": 3.7, "magnetic_order": "ferromagnetic, undecided"}, {"method": "r²SCAN", "program": "ABINIT 10.8.3", "values": {"volume": 30.87, "a": 4.317, "b": 19.116, "c": 13.47}, "minus_measured": {"volume": 1.3, "a": 0.048, "b": 0.326, "c": 0.201}, "volume_above_measured_percent": 4.4, "magnetic_order": "ferromagnetic, undecided"}, {"method": "r²SCAN+D3", "program": "our DFT code", "values": {"volume": 29.93, "a": 4.286, "b": 18.866, "c": 13.324}, "minus_measured": {"volume": 0.36, "a": 0.017, "b": 0.076, "c": 0.055}, "volume_above_measured_percent": 1.2, "magnetic_order": "antiferromagnetic", "vCPU_hours": 2.5, "longest_run": "Our DFT code, r²SCAN+D3 single point with band energies (36 atoms, 40 k-points, bands at 55 k-points, spin-polarised): 2.9 min on 16 vCPUs (AMD EPYC)"}, {"method": "r²SCAN+D4", "program": "our DFT code", "values": {"volume": 30.2, "a": 4.294, "b": 18.943, "c": 13.366}, "minus_measured": {"volume": 0.63, "a": 0.025, "b": 0.153, "c": 0.097}, "volume_above_measured_percent": 2.1, "magnetic_order": "antiferromagnetic", "vCPU_hours": 2.6, "longest_run": "Our DFT code, r²SCAN+D4 single point with band energies (36 atoms, 40 k-points, bands at 64 k-points, spin-polarised): 3.1 min on 16 vCPUs (AMD EPYC)"}, {"method": "r²SCAN+rVV10", "program": "our DFT code", "values": {"volume": 29.9, "a": 4.289, "b": 18.856, "c": 13.31}, "minus_measured": {"volume": 0.33, "a": 0.02, "b": 0.066, "c": 0.041}, "volume_above_measured_percent": 1.1, "magnetic_order": "antiferromagnetic", "vCPU_hours": 2.9, "longest_run": "Our DFT code, r²SCAN+rVV10 single point with band energies (36 atoms, 40 k-points, bands at 55 k-points, spin-polarised): 2.6 min on 16 vCPUs (AMD EPYC)"}], "hybrid functionals": [{"method": "B3LYP", "program": "our DFT code", "values": {"volume": 32.47, "a": 4.357, "b": 19.523, "c": 13.742}, "minus_measured": {"volume": 2.9, "a": 0.088, "b": 0.733, "c": 0.473}, "volume_above_measured_percent": 9.8, "magnetic_order": "antiferromagnetic, undecided", "vCPU_hours": 23, "longest_run": "Our DFT code, B3LYP single point (36 atoms, 6 k-points, spin-polarised): 20 min on 32 vCPUs (AMD EPYC)"}, {"method": "HSE06", "program": "our DFT code", "values": {"volume": 30.6, "a": 4.296, "b": 19.084, "c": 13.437}, "minus_measured": {"volume": 1.03, "a": 0.027, "b": 0.294, "c": 0.168}, "volume_above_measured_percent": 3.5, "magnetic_order": "antiferromagnetic, undecided", "vCPU_hours": 32, "longest_run": "Our DFT code, HSE06 single point (36 atoms, 6 k-points, spin-polarised): 25 min on 32 vCPUs (AMD EPYC)"}, {"method": "HSE06+D3", "program": "our DFT code", "values": {"volume": 28.53, "a": 4.235, "b": 18.475, "c": 13.126}, "minus_measured": {"volume": -1.04, "a": -0.034, "b": -0.315, "c": -0.143}, "volume_above_measured_percent": -3.5, "magnetic_order": "antiferromagnetic, undecided", "vCPU_hours": 27, "longest_run": "Our DFT code, HSE06+D3 single point (36 atoms, 6 k-points, spin-polarised): 25 min on 32 vCPUs (AMD EPYC)"}, {"method": "HSEsol", "program": "our DFT code", "values": {"volume": 29.31, "a": 4.255, "b": 18.739, "c": 13.233}, "minus_measured": {"volume": -0.26, "a": -0.014, "b": -0.051, "c": -0.036}, "volume_above_measured_percent": -0.9, "magnetic_order": "antiferromagnetic, undecided", "vCPU_hours": 125, "longest_run": "Our DFT code, HSEsol relaxation (36 atoms, 6 k-points, spin-polarised, 7 steps): 2.1 h on 32 vCPUs (AMD EPYC)"}, {"method": "PBE0", "program": "our DFT code", "values": {"volume": 30.56, "a": 4.295, "b": 19.076, "c": 13.43}, "minus_measured": {"volume": 0.99, "a": 0.026, "b": 0.286, "c": 0.161}, "volume_above_measured_percent": 3.4, "magnetic_order": "antiferromagnetic, undecided", "vCPU_hours": 20, "longest_run": "Our DFT code, PBE0 single point (36 atoms, 6 k-points, spin-polarised): 17 min on 32 vCPUs (AMD EPYC)"}, {"method": "r²SCAN0", "program": "our DFT code", "values": {"volume": 30.48, "a": 4.294, "b": 19.04, "c": 13.421}, "minus_measured": {"volume": 0.91, "a": 0.025, "b": 0.25, "c": 0.152}, "volume_above_measured_percent": 3.1, "magnetic_order": "antiferromagnetic, undecided", "vCPU_hours": 20, "longest_run": "Our DFT code, r²SCAN0 single point (36 atoms, 6 k-points, spin-polarised): 17 min on 32 vCPUs (AMD EPYC)"}, {"method": "r²SCANh", "program": "our DFT code", "values": {"volume": 30.57, "a": 4.3, "b": 19.05, "c": 13.433}, "minus_measured": {"volume": 1.0, "a": 0.031, "b": 0.26, "c": 0.164}, "volume_above_measured_percent": 3.4, "magnetic_order": "antiferromagnetic, undecided", "vCPU_hours": 34, "longest_run": "Our DFT code, r²SCANh single point (36 atoms, 6 k-points, spin-polarised): 37 min on 32 vCPUs (Intel Xeon)"}]}, "without_a_value": [{"methods": ["SCAN in VASP"], "why": "Our set-up doesn't run it."}, {"methods": ["revTPSS in VASP"], "why": "Our set-up doesn't run it."}, {"methods": ["MS2 in VASP"], "why": "Our set-up doesn't run it."}, {"methods": ["r²SCAN-L in VASP"], "why": "Our set-up doesn't run it."}, {"methods": ["OFR2 in VASP"], "why": "Our set-up doesn't run it."}]}